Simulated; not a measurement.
{"formula": "CePt", "space_group": "Cmcm", "property": "magnetic order and moments", "units": {}, "notes": ["A real order can be non-collinear, or repeat over a longer distance than any of the few arrangements that are calculated.", "The measured volume is a single paper's, mostly at room temperature, and other papers' can differ from it by 1 or 2%.", "The starting structure is a measured one from the Crystallography Open Database, with 4 atoms in the primitive cell.", "Each ground state has the lowest of a few collinear magnetic orders, which needn't be the real crystal's.", "A method without structure_from relaxed the crystal itself. Its time sums all of its runs on this crystal, with any search of magnetic orders. A method with structure_from starts from that ground state, whose runs its time leaves out, and so does one with relaxed_again_from, which then relaxes the crystal by its own method. Runs on elements and free atoms, which many crystals share, are mostly left out too. Machines differ, so like runs' times can differ severalfold. K-points are counted before symmetry."], "measured": [{"quantity": "magnetic order", "value": "ferromagnetic", "source": "quoted by Kemmer et al., Physical Review B, 2014"}], "calculated": {"the local density approximation": [{"method": "LDA, among collinear orders", "program": "our DFT code", "qualified_as": {"magnetic order": "undecided"}, "values": {"magnetic order": "ferromagnetic"}, "volume_above_measured_percent": -7.5, "vCPU_hours": 3.6, "longest_run": "Our DFT code, LDA relaxation (4 atoms, 480 k-points, spin-polarised, 8 steps): 3.2 min on 4 vCPUs (Intel Xeon)"}], "GGAs": [{"method": "AM05, among collinear orders", "program": "VASP 6.6.1", "qualified_as": {"magnetic order": "undecided"}, "values": {"magnetic order": "ferromagnetic"}, "volume_above_measured_percent": -5.5}, {"method": "BLYP, among collinear orders", "program": "our DFT code", "qualified_as": {"magnetic order": "undecided"}, "values": {"magnetic order": "antiferromagnetic"}, "volume_above_measured_percent": 7.5, "vCPU_hours": 34, "longest_run": "Our DFT code, BLYP single point (16 atoms, 576 k-points, spin-polarised): 19 min on 32 vCPUs (AMD EPYC)", "notes_on_the_results": {"notes": ["The final run of parallel spins lost their moments, which were too firm in the other runs for the k-points to explain that. So it probably went astray, unless those moments are under 0.5 μB, as weak ones can come and go."]}}, {"method": "PBE, among collinear orders", "program": "VASP 6.6.1", "qualified_as": {"magnetic order": "undecided"}, "values": {"magnetic order": "ferromagnetic"}, "volume_above_measured_percent": -0.3}, {"method": "PBE, among collinear orders", "program": "our DFT code", "qualified_as": {"magnetic order": "undecided"}, "values": {"magnetic order": "ferromagnetic"}, "volume_above_measured_percent": -0.4, "vCPU_hours": 3.7, "longest_run": "Our DFT code, PBE relaxation (4 atoms, 2,160 k-points, spin-polarised, 6 steps): 3.1 min on 16 vCPUs (Intel Xeon)"}, {"method": "PBEsol, among collinear orders", "program": "our DFT code", "qualified_as": {"magnetic order": "undecided"}, "values": {"magnetic order": "ferromagnetic"}, "volume_above_measured_percent": -5.3, "vCPU_hours": 3.3, "longest_run": "Our DFT code, PBEsol relaxation (4 atoms, 400 k-points, spin-polarised, 7 steps): 4.2 min on 4 vCPUs (Intel Xeon)"}, {"method": "PBEsol, among collinear orders", "program": "VASP 6.6.1", "qualified_as": {"magnetic order": "undecided"}, "values": {"magnetic order": "ferromagnetic"}, "volume_above_measured_percent": -5.3}, {"method": "revPBE, among collinear orders", "program": "our DFT code", "qualified_as": {"magnetic order": "undecided"}, "values": {"magnetic order": "ferromagnetic"}, "volume_above_measured_percent": 1.6, "vCPU_hours": 2.6, "longest_run": "Our DFT code, revPBE single point (8 atoms, 160 k-points, spin-polarised, light settings): 2.1 min on 4 vCPUs (Intel Xeon)"}, {"method": "RPBE, among collinear orders", "program": "our DFT code", "values": {"magnetic order": "antiferromagnetic"}, "volume_above_measured_percent": 2.5, "vCPU_hours": 5.4, "longest_run": "Our DFT code, RPBE relaxation (4 atoms, 420 k-points, spin-polarised, 6 steps): 3.5 min on 4 vCPUs (Intel Xeon)"}], "GGAs with dispersion forces": [{"method": "optB86b-vdW, among collinear orders", "program": "VASP 6.6.1", "qualified_as": {"magnetic order": "undecided"}, "values": {"magnetic order": "ferromagnetic"}, "volume_above_measured_percent": -2.7}, {"method": "PBE+D3, among collinear orders", "program": "our DFT code", "qualified_as": {"magnetic order": "undecided"}, "values": {"magnetic order": "ferromagnetic"}, "volume_above_measured_percent": -4.4, "vCPU_hours": 1.9, "longest_run": "Our DFT code, PBE+D3 single point (8 atoms, 210 k-points, spin-polarised, light settings): 1.9 min on 4 vCPUs (Intel Xeon)"}, {"method": "rev-vdW-DF2, among collinear orders", "program": "VASP 6.6.1", "qualified_as": {"magnetic order": "undecided"}, "values": {"magnetic order": "ferromagnetic"}, "volume_above_measured_percent": -2.3}, {"method": "revPBE+D3, among collinear orders", "program": "our DFT code", "qualified_as": {"magnetic order": "undecided"}, "values": {"magnetic order": "ferromagnetic"}, "volume_above_measured_percent": -5.9, "vCPU_hours": 3.1, "longest_run": "Our DFT code, revPBE+D3 single point (8 atoms, 210 k-points, spin-polarised, light settings): 4.3 min on 4 vCPUs (Intel Xeon)"}, {"method": "rVV10, among collinear orders", "program": "VASP 6.6.1", "qualified_as": {"magnetic order": "undecided"}, "values": {"magnetic order": "ferromagnetic"}, "volume_above_measured_percent": 3.5}, {"method": "vdW-DF-cx, among collinear orders", "program": "VASP 6.6.1", "values": {"magnetic order": "ferromagnetic"}, "volume_above_measured_percent": -4.5}, {"method": "vdW-DF3-opt2, among collinear orders", "program": "VASP 6.6.1", "qualified_as": {"magnetic order": "undecided"}, "values": {"magnetic order": "ferromagnetic"}, "volume_above_measured_percent": -2.7}], "meta-GGAs": [{"method": "LAK, among collinear orders", "program": "VASP 6.6.1", "qualified_as": {"magnetic order": "undecided"}, "caution": "Some of these results are doubtful; see the notes after them.", "values": {"magnetic order": "ferromagnetic"}, "volume_above_measured_percent": 9.6, "notes_on_the_results": {"notes": ["The rougher runs and the final ones disagree by far more than their k-points explain, so they probably reached different fillings of the orbitals. So the differences from parallel spins in the list aren't couplings of the spins and aren't counted as such, and the order is in doubt.", "An earlier run with moments ended about 100 meV per atom below this state, in a state of the electrons that the final runs didn't find again. So the energy here is probably too high by about that, and the differences between the orders are in doubt and aren't counted as couplings."]}}, {"method": "revTPSS, among collinear orders", "program": "VASP 6.6.1", "qualified_as": {"magnetic order": "undecided"}, "values": {"magnetic order": "ferromagnetic"}, "volume_above_measured_percent": -4.2}, {"method": "r²SCAN+D3, among collinear orders", "program": "our DFT code", "values": {"magnetic order": "ferromagnetic"}, "volume_above_measured_percent": -0.7, "vCPU_hours": 6.3, "longest_run": "Our DFT code, r²SCAN+D3 relaxation (8 atoms, 1,080 k-points, spin-polarised, 9 steps): 10 min on 16 vCPUs (Intel Xeon)"}, {"method": "r²SCAN+D4, among collinear orders", "program": "our DFT code", "qualified_as": {"magnetic order": "undecided"}, "values": {"magnetic order": "ferromagnetic"}, "volume_above_measured_percent": 0.3, "vCPU_hours": 6.4, "longest_run": "Our DFT code, r²SCAN+D4 relaxation (4 atoms, 2,160 k-points, spin-polarised, 8 steps): 7.6 min on 16 vCPUs (Intel Xeon)"}, {"method": "r²SCAN+rVV10, among collinear orders", "program": "our DFT code", "qualified_as": {"magnetic order": "undecided"}, "values": {"magnetic order": "ferromagnetic"}, "volume_above_measured_percent": -0.6, "vCPU_hours": 31, "longest_run": "Our DFT code, r²SCAN+rVV10 relaxation (16 atoms, 120 k-points, spin-polarised, 8 steps): 36 min on 32 vCPUs (Intel Xeon)"}, {"method": "r²SCAN, among collinear orders", "program": "our DFT code", "qualified_as": {"magnetic order": "undecided"}, "values": {"magnetic order": "ferromagnetic"}, "volume_above_measured_percent": 1.4, "vCPU_hours": 6.2, "longest_run": "Our DFT code, r²SCAN relaxation (4 atoms, 2,160 k-points, spin-polarised, 8 steps): 5.3 min on 16 vCPUs (Intel Xeon)"}, {"method": "SCAN, among collinear orders", "program": "VASP 6.6.1", "values": {"magnetic order": "antiferromagnetic"}, "volume_above_measured_percent": -2.7}], "hybrid functionals": [{"method": "B3LYP, among a few collinear orders from r²SCAN's search", "program": "our DFT code", "qualified_as": {"magnetic order": "undecided"}, "values": {"magnetic order": "antiferromagnetic"}, "volume_above_measured_percent": 9.3, "vCPU_hours": 42, "longest_run": "Our DFT code, B3LYP relaxation (8 atoms, 144 k-points, spin-polarised, 7 steps): 58 min on 16 vCPUs (AMD EPYC)"}, {"method": "HSE06+D3, among a few collinear orders from r²SCAN's search", "program": "our DFT code", "qualified_as": {"magnetic order": "undecided"}, "values": {"magnetic order": "ferromagnetic"}, "volume_above_measured_percent": -2.7, "vCPU_hours": 78, "longest_run": "Our DFT code, HSE06+D3 relaxation (8 atoms, 144 k-points, spin-polarised, 12 steps): 88 min on 16 vCPUs (AMD EPYC)"}, {"method": "HSE06, among a few collinear orders from r²SCAN's search", "program": "our DFT code", "qualified_as": {"magnetic order": "undecided"}, "values": {"magnetic order": "ferromagnetic"}, "volume_above_measured_percent": 3.4, "vCPU_hours": 37, "longest_run": "Our DFT code, HSE06 relaxation (8 atoms, 144 k-points, spin-polarised, 9 steps): 55 min on 16 vCPUs (AMD EPYC)"}, {"method": "HSEsol, among a few collinear orders from r²SCAN's search", "program": "our DFT code", "qualified_as": {"magnetic order": "undecided"}, "values": {"magnetic order": "ferromagnetic"}, "volume_above_measured_percent": 0.1, "vCPU_hours": 39, "longest_run": "Our DFT code, HSEsol relaxation (8 atoms, 144 k-points, spin-polarised, 10 steps): 52 min on 16 vCPUs (Intel Xeon)"}, {"method": "PBE0, among a few collinear orders from r²SCAN's search", "program": "our DFT code", "qualified_as": {"magnetic order": "undecided"}, "values": {"magnetic order": "ferromagnetic"}, "volume_above_measured_percent": 3.6, "vCPU_hours": 38, "longest_run": "Our DFT code, PBE0 single point (8 atoms, 144 k-points, spin-polarised): 42 min on 16 vCPUs (Intel Xeon)"}, {"method": "r²SCAN0, among a few collinear orders from r²SCAN's search", "program": "our DFT code", "qualified_as": {"magnetic order": "undecided"}, "values": {"magnetic order": "antiferromagnetic"}, "volume_above_measured_percent": 3.6, "vCPU_hours": 41, "longest_run": "Our DFT code, r²SCAN0 relaxation (8 atoms, 144 k-points, spin-polarised, 6 steps): 50 min on 16 vCPUs (Intel Xeon)"}, {"method": "r²SCANh, among a few collinear orders from r²SCAN's search", "program": "our DFT code", "qualified_as": {"magnetic order": "undecided"}, "values": {"magnetic order": "ferromagnetic"}, "volume_above_measured_percent": 3.0, "vCPU_hours": 28, "longest_run": "Our DFT code, r²SCANh single point (4 atoms, 288 k-points, spin-polarised): 25 min on 16 vCPUs (Intel Xeon)"}]}, "without_a_value": [{"methods": ["vdW-DF2 in VASP", "optB88-vdW in VASP", "MS2 in VASP"], "why": "It gave no result. The electrons settled in another state when the bands were calculated."}, {"methods": ["r²SCAN in ABINIT"], "why": "Our set-up doesn't run it."}, {"methods": ["r²SCAN-L in VASP", "OFR2 in VASP"], "why": "It gave no result. The electrons did not reach self-consistency."}]}